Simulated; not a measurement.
{"formula": "LuCo3B2", "space_group": "P6/mmm", "property": "cell", "units": {"volume": "Å³ per atom", "a": "Å", "c": "Å"}, "notes": ["The measured volume is a single paper's, mostly at room temperature, and other papers' can differ from it by 1 or 2%.", "A calculated cell leaves out zero-point and thermal expansion, unless its method names them.", "The starting structure is a measured one from the Crystallography Open Database, with 6 atoms in the primitive cell.", "Each ground state has the lowest of a few collinear magnetic orders, which needn't be the real crystal's.", "A method without structure_from relaxed the crystal itself. Its time sums all of its runs on this crystal, with any search of magnetic orders. A method with structure_from starts from that ground state, whose runs its time leaves out, and so does one with relaxed_again_from, which then relaxes the crystal by its own method. Runs on elements and free atoms, which many crystals share, are mostly left out too. Machines differ, so like runs' times can differ severalfold. K-points are counted before symmetry."], "measured": [{"quantity": "volume", "value": 10.77, "conditions": "at an unlisted temperature", "source": "Dopovidi Akademii Nauk Ukrains'koi RSR, Seriya A: Fiziko-Tekhnichni ta Matematichni Nauki, page 939, 1969; COD 1510620"}, {"quantity": "a", "value": 4.959, "conditions": "at an unlisted temperature", "source": "Dopovidi Akademii Nauk Ukrains'koi RSR, Seriya A: Fiziko-Tekhnichni ta Matematichni Nauki, page 939, 1969; COD 1510620"}, {"quantity": "c", "value": 3.035, "conditions": "at an unlisted temperature", "source": "Dopovidi Akademii Nauk Ukrains'koi RSR, Seriya A: Fiziko-Tekhnichni ta Matematichni Nauki, page 939, 1969; COD 1510620"}], "calculated": {"the local density approximation": [{"method": "LDA", "program": "our DFT code", "values": {"volume": 9.99, "a": 4.846, "c": 2.947}, "minus_measured": {"volume": -0.78, "a": -0.113, "c": -0.088}, "volume_above_measured_percent": -7.3, "magnetic_order": "none", "vCPU_hours": 0.13, "longest_run": "Our DFT code, LDA single point (12 atoms, 384 k-points, spin-polarised, light settings): 20 s on 4 vCPUs (AMD EPYC)"}], "GGAs": [{"method": "AM05", "program": "VASP 6.6.1", "values": {"volume": 10.26, "a": 4.875, "c": 2.992}, "minus_measured": {"volume": -0.51, "a": -0.084, "c": -0.043}, "volume_above_measured_percent": -4.7, "magnetic_order": "none"}, {"method": "BLYP", "program": "our DFT code", "values": {"volume": 11.04, "a": 5.019, "c": 3.038}, "minus_measured": {"volume": 0.27, "a": 0.06, "c": 0.003}, "volume_above_measured_percent": 2.5, "magnetic_order": "none", "vCPU_hours": 0.12, "longest_run": "Our DFT code, BLYP single point (12 atoms, 288 k-points, spin-polarised, light settings): 16 s on 4 vCPUs (AMD EPYC)"}, {"method": "PBE", "program": "our DFT code", "values": {"volume": 10.64, "a": 4.949, "c": 3.01}, "minus_measured": {"volume": -0.13, "a": -0.01, "c": -0.025}, "volume_above_measured_percent": -1.2, "magnetic_order": "none", "vCPU_hours": 0.13, "longest_run": "Our DFT code, PBE single point (12 atoms, 288 k-points, spin-polarised, light settings): 20 s on 4 vCPUs (AMD EPYC)"}, {"method": "PBEsol", "program": "our DFT code", "values": {"volume": 10.28, "a": 4.89, "c": 2.978}, "minus_measured": {"volume": -0.49, "a": -0.069, "c": -0.057}, "volume_above_measured_percent": -4.6, "magnetic_order": "none", "vCPU_hours": 0.12, "longest_run": "Our DFT code, PBEsol single point (12 atoms, 384 k-points, spin-polarised, light settings): 18 s on 4 vCPUs (AMD EPYC)"}, {"method": "revPBE", "program": "our DFT code", "values": {"volume": 10.82, "a": 4.975, "c": 3.028}, "minus_measured": {"volume": 0.05, "a": 0.016, "c": -0.007}, "volume_above_measured_percent": 0.4, "magnetic_order": "none", "vCPU_hours": 0.13, "longest_run": "Our DFT code, revPBE single point (12 atoms, 288 k-points, spin-polarised, light settings): 19 s on 4 vCPUs (AMD EPYC)"}, {"method": "RPBE", "program": "our DFT code", "values": {"volume": 10.88, "a": 4.985, "c": 3.034}, "minus_measured": {"volume": 0.11, "a": 0.026, "c": -0.001}, "volume_above_measured_percent": 1.0, "magnetic_order": "none", "vCPU_hours": 0.16, "longest_run": "Our DFT code, RPBE single point (12 atoms, 288 k-points, spin-polarised, light settings): 38 s on 4 vCPUs (Intel Xeon)"}], "GGAs with dispersion forces": [{"method": "BEEF-vdW", "program": "VASP 6.6.1", "values": {"volume": 10.75, "a": 4.959, "c": 3.029}, "minus_measured": {"volume": -0.02, "a": 0.0, "c": -0.006}, "volume_above_measured_percent": -0.2, "magnetic_order": "none"}, {"method": "optB86b-vdW", "program": "VASP 6.6.1", "values": {"volume": 10.48, "a": 4.909, "c": 3.012}, "minus_measured": {"volume": -0.29, "a": -0.05, "c": -0.023}, "volume_above_measured_percent": -2.7, "magnetic_order": "none"}, {"method": "optB88-vdW", "program": "VASP 6.6.1", "values": {"volume": 10.62, "a": 4.938, "c": 3.017}, "minus_measured": {"volume": -0.15, "a": -0.021, "c": -0.018}, "volume_above_measured_percent": -1.4, "magnetic_order": "none"}, {"method": "PBE+D3", "program": "our DFT code", "values": {"volume": 10.35, "a": 4.908, "c": 2.978}, "minus_measured": {"volume": -0.42, "a": -0.051, "c": -0.057}, "volume_above_measured_percent": -3.9, "magnetic_order": "none", "vCPU_hours": 0.14, "longest_run": "Our DFT code, PBE+D3 single point (12 atoms, 288 k-points, spin-polarised, light settings): 30 s on 4 vCPUs (Intel Xeon)"}, {"method": "rev-vdW-DF2", "program": "VASP 6.6.1", "values": {"volume": 10.49, "a": 4.913, "c": 3.011}, "minus_measured": {"volume": -0.28, "a": -0.046, "c": -0.024}, "volume_above_measured_percent": -2.6, "magnetic_order": "none"}, {"method": "revPBE+D3", "program": "our DFT code", "values": {"volume": 10.26, "a": 4.894, "c": 2.968}, "minus_measured": {"volume": -0.51, "a": -0.065, "c": -0.067}, "volume_above_measured_percent": -4.7, "magnetic_order": "none", "vCPU_hours": 0.14, "longest_run": "Our DFT code, revPBE+D3 single point (12 atoms, 384 k-points, spin-polarised, light settings): 29 s on 4 vCPUs (Intel Xeon)"}, {"method": "rVV10", "program": "VASP 6.6.1", "values": {"volume": 10.79, "a": 4.966, "c": 3.031}, "minus_measured": {"volume": 0.02, "a": 0.007, "c": -0.004}, "volume_above_measured_percent": 0.1, "magnetic_order": "none"}, {"method": "vdW-DF-cx", "program": "VASP 6.6.1", "values": {"volume": 10.38, "a": 4.893, "c": 3.003}, "minus_measured": {"volume": -0.39, "a": -0.066, "c": -0.032}, "volume_above_measured_percent": -3.7, "magnetic_order": "none"}, {"method": "vdW-DF2", "program": "VASP 6.6.1", "values": {"volume": 11.26, "a": 5.047, "c": 3.062}, "minus_measured": {"volume": 0.49, "a": 0.088, "c": 0.027}, "volume_above_measured_percent": 4.5, "magnetic_order": "none"}, {"method": "vdW-DF3-opt2", "program": "VASP 6.6.1", "values": {"volume": 10.46, "a": 4.908, "c": 3.007}, "minus_measured": {"volume": -0.31, "a": -0.051, "c": -0.028}, "volume_above_measured_percent": -2.9, "magnetic_order": "none"}], "meta-GGAs": [{"method": "LAK", "program": "VASP 6.6.1", "values": {"volume": 10.96, "a": 5.051, "c": 2.977}, "minus_measured": {"volume": 0.19, "a": 0.092, "c": -0.058}, "volume_above_measured_percent": 1.8, "magnetic_order": "antiferromagnetic, undecided"}, {"method": "MS2", "program": "VASP 6.6.1", "notes": ["In our tests on magnetic metals, MS2's runs in VASP on one structure settled in states up to 0.17 eV per atom apart."], "values": {"volume": 10.44, "a": 4.976, "c": 2.921}, "minus_measured": {"volume": -0.33, "a": 0.017, "c": -0.114}, "volume_above_measured_percent": -3.1, "magnetic_order": "ferrimagnetic"}, {"method": "r²SCAN", "program": "our DFT code", "values": {"volume": 10.45, "a": 4.972, "c": 2.929}, "minus_measured": {"volume": -0.32, "a": 0.013, "c": -0.106}, "volume_above_measured_percent": -3.0, "magnetic_order": "ferrimagnetic", "vCPU_hours": 0.71, "longest_run": "Our DFT code, r²SCAN single point (12 atoms, 288 k-points, spin-polarised, light settings): 50 s on 4 vCPUs (Intel Xeon)"}, {"method": "r²SCAN", "program": "VASP 6.6.1", "values": {"volume": 10.47, "a": 4.971, "c": 2.936}, "minus_measured": {"volume": -0.3, "a": 0.012, "c": -0.099}, "volume_above_measured_percent": -2.8, "magnetic_order": "ferrimagnetic"}, {"method": "r²SCAN+D3", "program": "our DFT code", "values": {"volume": 10.33, "a": 4.949, "c": 2.922}, "minus_measured": {"volume": -0.44, "a": -0.01, "c": -0.113}, "volume_above_measured_percent": -4.1, "magnetic_order": "antiferromagnetic", "vCPU_hours": 0.82, "longest_run": "Our DFT code, r²SCAN+D3 single point (12 atoms, 850 k-points, spin-polarised): 58 s on 16 vCPUs (Intel Xeon)"}, {"method": "r²SCAN+D4", "program": "our DFT code", "values": {"volume": 10.35, "a": 4.954, "c": 2.922}, "minus_measured": {"volume": -0.42, "a": -0.005, "c": -0.113}, "volume_above_measured_percent": -3.9, "magnetic_order": "ferrimagnetic", "vCPU_hours": 0.59, "longest_run": "Our DFT code, r²SCAN+D4 single point (12 atoms, 288 k-points, spin-polarised, light settings): 35 s on 4 vCPUs (Intel Xeon)"}, {"method": "r²SCAN+rVV10", "program": "our DFT code", "values": {"volume": 10.37, "a": 4.958, "c": 2.923}, "minus_measured": {"volume": -0.4, "a": -0.001, "c": -0.112}, "volume_above_measured_percent": -3.8, "magnetic_order": "ferrimagnetic", "vCPU_hours": 0.84, "longest_run": "Our DFT code, r²SCAN+rVV10 relaxation (12 atoms, 850 k-points, spin-polarised, 4 steps): 48 s on 16 vCPUs (AMD EPYC)"}], "hybrid functionals": [{"method": "B3LYP", "program": "our DFT code", "values": {"volume": 10.82, "a": 5.056, "c": 2.933}, "minus_measured": {"volume": 0.05, "a": 0.097, "c": -0.102}, "volume_above_measured_percent": 0.5, "magnetic_order": "ferrimagnetic, undecided", "vCPU_hours": 8.0, "longest_run": "Our DFT code, B3LYP relaxation (6 atoms, 225 k-points, spin-polarised, 5 steps): 8.6 min on 16 vCPUs (AMD EPYC)"}, {"method": "HSE06", "program": "our DFT code", "values": {"volume": 10.9, "a": 5.037, "c": 2.977}, "minus_measured": {"volume": 0.13, "a": 0.078, "c": -0.058}, "volume_above_measured_percent": 1.2, "magnetic_order": "ferrimagnetic", "vCPU_hours": 7.3, "longest_run": "Our DFT code, HSE06 relaxation (6 atoms, 225 k-points, spin-polarised, 6 steps): 7.9 min on 16 vCPUs (AMD EPYC)"}, {"method": "HSE06+D3", "program": "our DFT code", "values": {"volume": 10.46, "a": 4.973, "c": 2.931}, "minus_measured": {"volume": -0.31, "a": 0.014, "c": -0.104}, "volume_above_measured_percent": -2.9, "magnetic_order": "ferrimagnetic", "vCPU_hours": 5.3, "longest_run": "Our DFT code, HSE06+D3 relaxation (6 atoms, 225 k-points, spin-polarised, 5 steps): 4.6 min on 16 vCPUs (AMD EPYC)"}, {"method": "HSEsol", "program": "our DFT code", "values": {"volume": 10.26, "a": 4.961, "c": 2.889}, "minus_measured": {"volume": -0.51, "a": 0.002, "c": -0.146}, "volume_above_measured_percent": -4.7, "magnetic_order": "ferrimagnetic, undecided", "vCPU_hours": 9.1, "longest_run": "Our DFT code, HSEsol relaxation (6 atoms, 225 k-points, spin-polarised, 5 steps): 8.2 min on 16 vCPUs (Intel Xeon)"}, {"method": "PBE0", "program": "our DFT code", "values": {"volume": 10.72, "a": 5.032, "c": 2.932}, "minus_measured": {"volume": -0.05, "a": 0.073, "c": -0.103}, "volume_above_measured_percent": -0.5, "magnetic_order": "ferrimagnetic", "vCPU_hours": 12, "longest_run": "Our DFT code, PBE0 relaxation (6 atoms, 225 k-points, spin-polarised, 6 steps): 16 min on 16 vCPUs (Intel Xeon)"}, {"method": "r²SCAN0", "program": "our DFT code", "values": {"volume": 11.11, "a": 5.087, "c": 2.973}, "minus_measured": {"volume": 0.34, "a": 0.128, "c": -0.062}, "volume_above_measured_percent": 3.1, "magnetic_order": "ferrimagnetic", "vCPU_hours": 10, "longest_run": "Our DFT code, r²SCAN0 relaxation (6 atoms, 225 k-points, spin-polarised, 7 steps): 10 min on 16 vCPUs (AMD EPYC)"}, {"method": "r²SCANh", "program": "our DFT code", "values": {"volume": 10.69, "a": 5.002, "c": 2.959}, "minus_measured": {"volume": -0.08, "a": 0.043, "c": -0.076}, "volume_above_measured_percent": -0.8, "magnetic_order": "ferrimagnetic", "vCPU_hours": 4.7, "longest_run": "Our DFT code, r²SCANh relaxation (6 atoms, 225 k-points, spin-polarised, 6 steps): 4.5 min on 16 vCPUs (AMD EPYC)"}]}, "without_a_value": [{"methods": ["PBE+U in our DFT code"], "why": "Our set-up doesn't run it: PBE+U's Hubbard U and elements' energies were fitted to oxides, and don't hold in an alloy."}, {"methods": ["SCAN in VASP"], "why": "Our set-up doesn't run it."}, {"methods": ["revTPSS in VASP"], "why": "Our set-up doesn't run it."}, {"methods": ["OFR2 in VASP"], "why": "Our set-up doesn't run it."}], "notes_on_the_results": {"notes_on_several_methods": [{"methods": ["MS2", "r²SCAN", "r²SCAN+D4", "r²SCAN+rVV10", "B3LYP", "HSE06", "HSE06+D3", "HSEsol", "PBE0", "r²SCANh"], "note": "Its ground state is ferrimagnetic by opposed spins, unequal in size or number, on sites that are all alike in the starting structure."}]}}